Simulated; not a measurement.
{"formula": "TaMn2", "space_group": "P6_3/mmc", "property": "formation and cohesive energy", "units": {"formation energy": "eV per atom", "cohesive energy": "eV per atom"}, "notes": ["A measured enthalpy of formation is usually for about 298 K, and from the elements in their standard states. It includes zero-point motion and the heat that the compound and its elements take up from 0 K, which a calculated formation energy leaves out.", "The starting structure is a calculated one from the Materials Project, with 12 atoms in the primitive cell.", "Each ground state has the lowest of a few collinear magnetic orders, which needn't be the real crystal's.", "A method without structure_from relaxed the crystal itself. Its time sums all of its runs on this crystal, with any search of magnetic orders. A method with structure_from starts from that ground state, whose runs its time leaves out, and so does one with relaxed_again_from, which then relaxes the crystal by its own method. Runs on elements and free atoms, which many crystals share, are mostly left out too. Machines differ, so like runs' times can differ severalfold. K-points are counted before symmetry."], "measured": [{"quantity": "enthalpy of formation", "value": -0.15, "conditions": "give or take 0.026, by direct synthesis calorimetry, taken here to be of the form with space group P6_3/mmc", "source": "quoted by Yan et al., Journal of Alloys and Compounds, 2021"}, {"quantity": "cohesive energy", "value": 4.8, "conditions": "as an enthalpy, which we made from the first enthalpy of formation above and the elements' measured enthalpies of atomisation at 298 K", "source": "for the elements, McBride et al., NASA Glenn Coefficients for Calculating Thermodynamic Properties of Individual Species, 2002", "remark": "Vibrations, and the free atoms' spin–orbit coupling, usually put such a value below the cohesive energy that is calculated without them, most of all with light or with heavy elements."}], "calculated": {"learned potentials": [{"method": "MACE-MPA-0 (a learned potential that was trained on PBE), at its own relaxed structure and not DFT's", "program": "UPET 0.3.1; MACE 0.3.16; ASE 3.30", "values": {"formation energy": -0.234}, "minus_measured": {"formation energy": -0.084}, "vCPU_hours": 0.26, "longest_run": "The learned potentials MACE-MPA-0, PET-MAD, PET-OMat and PET-OMATPES, relaxation in each (24 atoms): 44 s on 4 vCPUs (AMD EPYC)", "time_is_shared_with": ["PET-OMATPES", "PET-OMat"]}, {"method": "PET-OMat (a learned potential that was trained on PBE), at its own relaxed structure and not DFT's", "program": "UPET 0.3.1; MACE 0.3.16; ASE 3.30", "values": {"formation energy": -0.225}, "minus_measured": {"formation energy": -0.075}, "vCPU_hours": 0.26, "longest_run": "The learned potentials MACE-MPA-0, PET-MAD, PET-OMat and PET-OMATPES, relaxation in each (24 atoms): 44 s on 4 vCPUs (AMD EPYC)", "time_is_shared_with": ["PET-OMATPES", "MACE-MPA-0"]}, {"method": "PET-OMATPES (a learned potential that was trained on r²SCAN), at its own relaxed structure and not DFT's", "program": "UPET 0.3.1; MACE 0.3.16; ASE 3.30", "notes": ["In our tests against r²SCAN, PET-OMATPES's formation energies were typically 0.05 eV too low for each Mn (with a scatter of 0.07)."], "values": {"formation energy": -0.14}, "minus_measured": {"formation energy": 0.01}, "vCPU_hours": 0.26, "longest_run": "The learned potentials MACE-MPA-0, PET-MAD, PET-OMat and PET-OMATPES, relaxation in each (24 atoms): 44 s on 4 vCPUs (AMD EPYC)", "time_is_shared_with": ["PET-OMat", "MACE-MPA-0"]}], "the local density approximation": [{"method": "LDA", "program": "our DFT code", "notes": ["Its PAW files were made for PBE, and in tests two programs' LDA formation energies typically differed by 0.01 eV per atom, and by 0.02 in oxides."], "values": {"formation energy": -0.217}, "minus_measured": {"formation energy": -0.067}, "magnetic_order": "none", "vCPU_hours": 2.2, "longest_run": "Our DFT code, LDA single point (24 atoms, 120 k-points, spin-polarised, light settings): 74 s on 16 vCPUs (Intel Xeon)"}], "GGAs": [{"method": "AM05", "program": "VASP 6.6.1", "values": {"formation energy": -0.285}, "minus_measured": {"formation energy": -0.135}, "magnetic_order": "none, undecided", "notes_on_the_results": {"notes": ["Its formation energy is from bcc Ta (space group Im-3m) and fcc Mn (space group Fm-3m, not its usual form)."]}}, {"method": "BLYP", "program": "our DFT code", "values": {"formation energy": -0.189}, "minus_measured": {"formation energy": -0.039}, "magnetic_order": "antiferromagnetic", "vCPU_hours": 10, "longest_run": "Our DFT code, BLYP single point (12 atoms, 320 k-points, spin-polarised, light settings): 11 min on 4 vCPUs (Intel Xeon)"}, {"method": "PBE", "program": "VASP 6.6.1", "values": {"formation energy": -0.222}, "minus_measured": {"formation energy": -0.072}, "magnetic_order": "antiferromagnetic"}, {"method": "PBE", "program": "our DFT code", "values": {"formation energy": -0.222}, "minus_measured": {"formation energy": -0.072}, "magnetic_order": "antiferromagnetic", "vCPU_hours": 17, "longest_run": "Our DFT code, PBE single point (12 atoms, 320 k-points, spin-polarised, light settings): 8.0 min on 16 vCPUs (Intel Xeon)"}, {"method": "PBEsol", "program": "our DFT code", "values": {"formation energy": -0.224}, "minus_measured": {"formation energy": -0.074}, "magnetic_order": "antiferromagnetic, undecided", "vCPU_hours": 4.8, "longest_run": "Our DFT code, PBEsol single point (12 atoms, 320 k-points, spin-polarised, light settings): 2.4 min on 4 vCPUs (Intel Xeon)"}, {"method": "PBEsol", "program": "VASP 6.6.1", "values": {"formation energy": -0.224}, "minus_measured": {"formation energy": -0.074}, "magnetic_order": "antiferromagnetic, undecided"}, {"method": "revPBE", "program": "our DFT code", "values": {"formation energy": -0.222}, "minus_measured": {"formation energy": -0.072}, "magnetic_order": "antiferromagnetic", "vCPU_hours": 13, "longest_run": "Our DFT code, revPBE single point (12 atoms, 320 k-points, spin-polarised, light settings): 12 min on 4 vCPUs (Intel Xeon)"}, {"method": "RPBE", "program": "our DFT code", "values": {"formation energy": -0.222}, "minus_measured": {"formation energy": -0.072}, "magnetic_order": "antiferromagnetic", "vCPU_hours": 13, "longest_run": "Our DFT code, RPBE single point, with its SCF unconverged (12 atoms, 320 k-points, spin-polarised, light settings): 9.2 min on 4 vCPUs (Intel Xeon)"}], "GGAs with dispersion forces": [{"method": "BEEF-vdW", "program": "VASP 6.6.1", "values": {"formation energy": -0.227}, "minus_measured": {"formation energy": -0.077}, "magnetic_order": "antiferromagnetic"}, {"method": "optB86b-vdW", "program": "VASP 6.6.1", "values": {"formation energy": -0.265}, "minus_measured": {"formation energy": -0.115}, "magnetic_order": "antiferromagnetic, undecided"}, {"method": "optB88-vdW", "program": "VASP 6.6.1", "values": {"formation energy": -0.248}, "minus_measured": {"formation energy": -0.098}, "magnetic_order": "antiferromagnetic"}, {"method": "PBE+D3", "program": "our DFT code", "values": {"formation energy": -0.274}, "minus_measured": {"formation energy": -0.124}, "magnetic_order": "antiferromagnetic", "vCPU_hours": 19, "longest_run": "Our DFT code, PBE+D3 single point (12 atoms, 320 k-points, spin-polarised, light settings): 10 min on 16 vCPUs (Intel Xeon)"}, {"method": "rev-vdW-DF2", "program": "VASP 6.6.1", "values": {"formation energy": -0.265}, "minus_measured": {"formation energy": -0.115}, "magnetic_order": "antiferromagnetic, undecided"}, {"method": "revPBE+D3", "program": "our DFT code", "values": {"formation energy": -0.273}, "minus_measured": {"formation energy": -0.123}, "magnetic_order": "antiferromagnetic", "vCPU_hours": 17, "longest_run": "Our DFT code, revPBE+D3 single point (12 atoms, 320 k-points, spin-polarised, light settings): 6.9 min on 4 vCPUs (Intel Xeon)"}, {"method": "rVV10", "program": "VASP 6.6.1", "values": {"formation energy": -0.27}, "minus_measured": {"formation energy": -0.12}, "magnetic_order": "antiferromagnetic"}, {"method": "vdW-DF-cx", "program": "VASP 6.6.1", "values": {"formation energy": -0.272}, "minus_measured": {"formation energy": -0.122}, "magnetic_order": "antiferromagnetic, undecided", "notes_on_the_results": {"notes": ["Its formation energy is from bcc Ta (space group Im-3m) and antiferromagnetic fcc Mn (space group Fm-3m, not its usual form)."]}}, {"method": "vdW-DF2", "program": "VASP 6.6.1", "values": {"formation energy": -0.226}, "minus_measured": {"formation energy": -0.076}, "magnetic_order": "antiferromagnetic"}, {"method": "vdW-DF3-opt2", "program": "VASP 6.6.1", "values": {"formation energy": -0.267}, "minus_measured": {"formation energy": -0.117}, "magnetic_order": "antiferromagnetic, undecided", "notes_on_the_results": {"notes": ["Its formation energy is from bcc Ta (space group Im-3m) and antiferromagnetic fcc Mn (space group Fm-3m, not its usual form)."]}}, {"method": "BEEF-vdW, with its ensemble's spread", "program": "VASP 6.6.1", "relaxed_again_from": "r²SCAN", "magnetic_order_of_its_ground_state": "antiferromagnetic", "uncertainty_of_the_calculation": {"formation energy": 0.04}, "values": {"formation energy": -0.227}, "minus_measured": {"formation energy": -0.077}}], "meta-GGAs": [{"method": "revTPSS", "program": "VASP 6.6.1", "notes": ["In our tests this functional took one or more elements, which it isn't run on, to energies that seem too low by over 0.1 eV per atom. A compound could do the same."], "values": {"formation energy": -0.25}, "minus_measured": {"formation energy": -0.1}, "magnetic_order": "antiferromagnetic"}, {"method": "r²SCAN", "program": "our DFT code", "values": {"formation energy": -0.095, "cohesive energy": 4.9}, "minus_measured": {"formation energy": 0.055, "cohesive energy": 0.1}, "magnetic_order": "antiferromagnetic", "vCPU_hours": 5.5, "longest_run": "Our DFT code, r²SCAN single point (12 atoms, 245 k-points, spin-polarised, light settings): 1.8 min on 16 vCPUs (Intel Xeon)", "notes_on_the_results": {"notes": ["Its formation energy is from bcc Ta (space group Im-3m) and antiferromagnetic δ-Mn (space group Im-3m, lower in r²SCAN than its usual form)."]}}, {"method": "r²SCAN", "program": "VASP 6.6.1", "values": {"formation energy": -0.09, "cohesive energy": 4.88}, "minus_measured": {"formation energy": 0.06, "cohesive energy": 0.08}, "magnetic_order": "antiferromagnetic", "notes_on_the_results": {"notes": ["Its formation energy is from bcc Ta (space group Im-3m) and antiferromagnetic δ-Mn (space group Im-3m, lower in r²SCAN than its usual form)."]}}, {"method": "r²SCAN+D3", "program": "our DFT code", "values": {"formation energy": -0.112}, "minus_measured": {"formation energy": 0.038}, "magnetic_order": "antiferromagnetic", "vCPU_hours": 9.8, "longest_run": "Our DFT code, r²SCAN+D3 single point (24 atoms, 120 k-points, spin-polarised, light settings): 6.3 min on 16 vCPUs (Intel Xeon)"}, {"method": "r²SCAN+D4", "program": "our DFT code", "values": {"formation energy": -0.104}, "minus_measured": {"formation energy": 0.046}, "magnetic_order": "antiferromagnetic", "vCPU_hours": 7.4, "longest_run": "Our DFT code, r²SCAN+D4 single point (12 atoms, 245 k-points, spin-polarised, light settings): 2.0 min on 16 vCPUs (Intel Xeon)"}, {"method": "r²SCAN+rVV10", "program": "our DFT code", "values": {"formation energy": -0.115, "cohesive energy": 5.2}, "minus_measured": {"formation energy": 0.035, "cohesive energy": 0.4}, "magnetic_order": "antiferromagnetic", "vCPU_hours": 10, "longest_run": "Our DFT code, r²SCAN+rVV10 single point (24 atoms, 120 k-points, spin-polarised, light settings): 9.3 min on 16 vCPUs (Intel Xeon)", "notes_on_the_results": {"notes": ["Its formation energy is from bcc Ta (space group Im-3m) and antiferromagnetic δ-Mn (space group Im-3m, lower in r²SCAN+rVV10 than its usual form)."]}}, {"method": "SCAN", "program": "VASP 6.6.1", "values": {"formation energy": -0.071}, "minus_measured": {"formation energy": 0.079}, "magnetic_order": "antiferromagnetic"}, {"method": "r²SCAN+rVV10, corrected for spin–orbit coupling", "program": "our DFT code", "structure_from": "r²SCAN+rVV10", "spin_orbit_shift_from": {"formation energy": "r²SCAN+rVV10+SOC in our DFT code", "cohesive energy": "r²SCAN+rVV10+SOC in our DFT code"}, "values": {"formation energy": -0.12, "cohesive energy": 5.06}, "minus_measured": {"formation energy": 0.03, "cohesive energy": 0.26}, "vCPU_hours": 6.0, "longest_run": "Our DFT code, r²SCAN+rVV10+SOC single point with density of states (24 atoms, 54 k-points, 432-point k-mesh for the density of states): 23 min on 16 vCPUs (Intel Xeon)", "notes_on_the_results": {"notes": ["Its formation energy is from bcc Ta (space group Im-3m) and antiferromagnetic δ-Mn (space group Im-3m, lower in r²SCAN+rVV10 than its usual form)."]}}, {"method": "r²SCAN, corrected for spin–orbit coupling", "program": "our DFT code", "structure_from": "r²SCAN", "spin_orbit_shift_from": {"formation energy": "r²SCAN+SOC in our DFT code", "cohesive energy": "r²SCAN+SOC in our DFT code"}, "values": {"formation energy": -0.101, "cohesive energy": 4.76}, "minus_measured": {"formation energy": 0.049, "cohesive energy": -0.04}, "vCPU_hours": 4.4, "longest_run": "Our DFT code, r²SCAN+SOC single point with density of states (24 atoms, 54 k-points, 432-point k-mesh for the density of states): 17 min on 16 vCPUs (AMD EPYC)", "notes_on_the_results": {"notes": ["Its formation energy is from bcc Ta (space group Im-3m) and antiferromagnetic δ-Mn (space group Im-3m, lower in r²SCAN than its usual form)."]}}], "hybrid functionals": [{"method": "B3LYP", "program": "our DFT code", "values": {"formation energy": 0.095}, "minus_measured": {"formation energy": 0.245}, "magnetic_order": "antiferromagnetic", "vCPU_hours": 111, "longest_run": "Our DFT code, B3LYP relaxation (24 atoms, 54 k-points, spin-polarised, 7 steps): 93 min on 32 vCPUs (AMD EPYC)"}, {"method": "HSE06", "program": "our DFT code", "values": {"formation energy": 0.163}, "minus_measured": {"formation energy": 0.313}, "magnetic_order": "antiferromagnetic", "vCPU_hours": 69, "longest_run": "Our DFT code, HSE06 relaxation (24 atoms, 54 k-points, spin-polarised, 6 steps): 57 min on 32 vCPUs (AMD EPYC)"}, {"method": "HSEsol", "program": "our DFT code", "values": {"formation energy": 0.126}, "minus_measured": {"formation energy": 0.276}, "magnetic_order": "antiferromagnetic", "vCPU_hours": 47, "longest_run": "Our DFT code, HSEsol relaxation (24 atoms, 54 k-points, spin-polarised, 6 steps): 35 min on 32 vCPUs (AMD EPYC)"}, {"method": "PBE0", "program": "our DFT code", "values": {"formation energy": 0.14}, "minus_measured": {"formation energy": 0.29}, "magnetic_order": "antiferromagnetic", "vCPU_hours": 111, "longest_run": "Our DFT code, PBE0 relaxation (24 atoms, 54 k-points, spin-polarised, 6 steps): 84 min on 32 vCPUs (Intel Xeon)"}, {"method": "r²SCAN0", "program": "our DFT code", "values": {"formation energy": 0.173}, "minus_measured": {"formation energy": 0.323}, "magnetic_order": "antiferromagnetic", "vCPU_hours": 115, "longest_run": "Our DFT code, r²SCAN0 relaxation (24 atoms, 54 k-points, spin-polarised, 9 steps): 1.7 h on 32 vCPUs (Intel Xeon)"}, {"method": "r²SCANh", "program": "our DFT code", "values": {"formation energy": 0.064}, "minus_measured": {"formation energy": 0.214}, "magnetic_order": "antiferromagnetic", "vCPU_hours": 46, "longest_run": "Our DFT code, r²SCANh relaxation (24 atoms, 54 k-points, spin-polarised, 5 steps): 39 min on 32 vCPUs (AMD EPYC)"}, {"method": "HSE06, corrected for spin–orbit coupling", "program": "our DFT code", "structure_from": "HSE06", "spin_orbit_shift_from": {"formation energy": "r²SCAN+SOC in our DFT code"}, "values": {"formation energy": 0.16}, "minus_measured": {"formation energy": 0.31}, "vCPU_hours": 3.1, "longest_run": "Our DFT code, r²SCAN+SOC single point with density of states (24 atoms, 54 k-points, 432-point k-mesh for the density of states): 11 min on 16 vCPUs (AMD EPYC)"}]}, "without_a_value": [{"methods": ["LAK in VASP", "r²SCAN in ABINIT", "MS2 in VASP"], "why": "It gave no result. The electrons did not reach self-consistency."}, {"methods": ["PBE+U in our DFT code"], "why": "Our set-up doesn't run it: PBE+U's Hubbard U and elements' energies were fitted to oxides, and don't hold in an alloy."}, {"methods": ["r²SCAN-L in VASP"], "why": "Our set-up doesn't run it."}, {"methods": ["AFQMC on cohesion, on r²SCAN in our DFT code"], "why": "Our set-up doesn't run it: AFQMC isn't set up for Ta, for want of an atomic dataset with which its Hartree–Fock and RPA parts are known to be sound."}, {"methods": ["diffusion Monte Carlo on cohesion, on r²SCAN in our DFT code"], "why": "Our set-up doesn't run it: As it's set up here, diffusion Monte Carlo takes only an insulator without moments, and this crystal isn't one."}, {"methods": ["the RPA on formation and cohesion, on r²SCAN in our DFT code"], "why": "Our set-up doesn't run it: For the magnetic cell of this crystal, with 24 atoms in 342 Å³, one of the RPA's runs could outlast the 20 hours on 32 vCPUs that a run is given here. The time also goes by a cell's electrons and its symmetry, and is longer for a metal, a magnet or a narrow gap, which take a finer k-mesh here. That goes by its ground state in r²SCAN, and not by the real crystal."}], "notes_on_the_results": {"notes_on_several_methods": [{"methods": ["BLYP", "PBE", "PBEsol", "revPBE", "RPBE", "BEEF-vdW"], "note": "Its formation energy is from bcc Ta (space group Im-3m) and α-Mn (space group I-43m, taken as ferrimagnetic, unlike the real metal)."}, {"methods": ["optB86b-vdW", "optB88-vdW", "PBE+D3", "rev-vdW-DF2", "revPBE+D3", "rVV10", "vdW-DF2", "revTPSS"], "note": "Its formation energy is from bcc Ta (space group Im-3m) and antiferromagnetic γ-Mn (space group I4/mmm, not its usual form)."}, {"methods": ["r²SCAN+D3", "r²SCAN+D4", "SCAN", "B3LYP", "HSE06", "HSEsol", "PBE0", "r²SCAN0", "r²SCANh", "HSE06, corrected for spin–orbit coupling"], "note": "Its formation energy is from bcc Ta (space group Im-3m) and antiferromagnetic δ-Mn (space group Im-3m, not its usual form)."}, {"methods": ["B3LYP", "HSE06", "HSEsol", "PBE0", "r²SCAN0", "r²SCANh", "HSE06, corrected for spin–orbit coupling"], "note": "Its relaxed structure has space group Cmcm."}]}}